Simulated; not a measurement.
{"formula": "TbO2", "space_group": "Fm-3m", "property": "formation and cohesive energy", "units": {"formation energy": "eV per atom", "cohesive energy": "eV per atom"}, "notes": ["A measured enthalpy of formation is usually for about 298 K, and from the elements in their standard states. It includes zero-point motion and the heat that the compound and its elements take up from 0 K, which a calculated formation energy leaves out.", "The starting structure is a calculated one from the Materials Project, with 3 atoms in the primitive cell.", "Our PAW files hold the 4f electrons of Tb in the core, as those of a trivalent ion, so its 4f moments and levels are left out unless a method treats that shell by name. The crystal may really hold Tb⁴⁺, and values for the trivalent ion would then be far off through no fault of the functionals.", "Each ground state has the lowest of a few collinear magnetic orders, which needn't be the real crystal's.", "A method without structure_from relaxed the crystal itself. Its time sums all of its runs on this crystal, with any search of magnetic orders. A method with structure_from starts from that ground state, whose runs its time leaves out, and so does one with relaxed_again_from, which then relaxes the crystal by its own method. Runs on elements and free atoms, which many crystals share, are mostly left out too. Machines differ, so like runs' times can differ severalfold. K-points are counted before symmetry."], "notes_on_several_methods": [{"methods": ["MACE-MPA-0 (a learned potential that was trained on PBE), at its own relaxed structure and not DFT's", "PET-OMat (a learned potential that was trained on PBE), at its own relaxed structure and not DFT's", "LDA", "BLYP", "PBE", "PBEsol", "revPBE", "RPBE", "BEEF-vdW", "optB86b-vdW", "optB88-vdW", "PBE+D3", "rev-vdW-DF2", "revPBE+D3", "rVV10", "vdW-DF-cx", "vdW-DF2", "vdW-DF3-opt2", "BEEF-vdW, with its ensemble's spread", "LAK", "MS2", "revTPSS", "r²SCAN", "r²SCAN+D3", "r²SCAN+D4", "r²SCAN+rVV10", "SCAN", "RPA"], "note": "The ground state's runs didn't search the filling of the open d or f shell, so a state of lower energy, perhaps with a gap, may have been missed."}], "measured": [{"quantity": "enthalpy of formation", "value": -3.356, "conditions": "extrapolated from oxides with less oxygen, by solution calorimetry, taken here to be of the form with space group Fm-3m", "source": "quoted by Gompa et al., Dalton Transactions, 2020"}, {"quantity": "cohesive energy", "value": 6.42, "conditions": "as an enthalpy, which we made from the first enthalpy of formation above and the elements' measured enthalpies of atomisation at 298 K", "source": "for the elements, Li, A Compendium of Geochemistry, 2000, Table I-2, mostly from the NBS tables of 1982; Cox et al., CODATA Key Values for Thermodynamics, 1989", "remark": "Vibrations, and the free atoms' spin–orbit coupling, usually put such a value below the cohesive energy that is calculated without them, most of all with light or with heavy elements."}], "calculated": {"learned potentials": [{"method": "MACE-MPA-0 (a learned potential that was trained on PBE), at its own relaxed structure and not DFT's", "program": "UPET 0.3.1; MACE 0.3.16; ASE 3.30", "qualified_as": {"formation energy": "in space group I4/mmm"}, "values": {"formation energy": -2.674}, "minus_measured": {"formation energy": 0.682}, "vCPU_hours": 0.14, "longest_run": "The learned potentials MACE-MPA-0, PET-MAD, PET-OMat and PET-OMATPES, relaxation in each (8 atoms): 48 s on 4 vCPUs (AMD EPYC)", "time_is_shared_with": ["PET-OMat"]}, {"method": "PET-OMat (a learned potential that was trained on PBE), at its own relaxed structure and not DFT's", "program": "UPET 0.3.1; MACE 0.3.16; ASE 3.30", "qualified_as": {"formation energy": "in space group I4/mmm"}, "values": {"formation energy": -2.731}, "minus_measured": {"formation energy": 0.625}, "vCPU_hours": 0.14, "longest_run": "The learned potentials MACE-MPA-0, PET-MAD, PET-OMat and PET-OMATPES, relaxation in each (8 atoms): 48 s on 4 vCPUs (AMD EPYC)", "time_is_shared_with": ["MACE-MPA-0"]}], "the local density approximation": [], "GGAs": [], "GGAs with dispersion forces": [], "meta-GGAs": [], "hybrid functionals": [], "the RPA": []}, "without_a_value": [{"methods": ["HSE06 in VASP"], "why": "Our set-up doesn't run it."}, {"methods": ["AM05 in VASP"], "why": "It ran, and gave no value of this that we count. Its report says: Elemental O couldn't be calculated in AM05, so there is no formation energy."}, {"methods": ["r²SCAN in ABINIT"], "why": "Our set-up doesn't run it."}, {"methods": ["r²SCAN-L in VASP"], "why": "Our set-up doesn't run it."}, {"methods": ["OFR2 in VASP"], "why": "Our set-up doesn't run it."}, {"methods": ["AFQMC on cohesion, on r²SCAN in our DFT code"], "why": "Our set-up doesn't run it: AFQMC isn't set up for Tb, for want of an atomic dataset with which its Hartree–Fock and RPA parts are known to be sound."}, {"methods": ["diffusion Monte Carlo on cohesion, on r²SCAN in our DFT code"], "why": "Our set-up doesn't run it: This tool has no energy for a free atom of Tb."}], "notes_on_the_results": {"notes_on_several_methods": [{"methods": ["BLYP", "PBE", "PBEsol", "revPBE", "RPBE", "BEEF-vdW", "optB86b-vdW", "optB88-vdW", "PBE+D3", "rev-vdW-DF2", "revPBE+D3", "rVV10", "vdW-DF-cx", "vdW-DF2", "vdW-DF3-opt2", "BEEF-vdW, with its ensemble's spread", "LAK", "MS2", "revTPSS", "r²SCAN", "r²SCAN+D3", "r²SCAN+D4", "r²SCAN+rVV10", "SCAN", "B3LYP", "HSE06", "HSE06+D3", "HSEsol", "PBE0", "r²SCAN0", "r²SCANh", "RPA"], "note": "Its relaxed structure has space group I4/mmm."}, {"methods": ["r²SCAN", "r²SCAN+D3", "r²SCAN+D4", "r²SCAN+rVV10"]}]}}